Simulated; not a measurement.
{"formula": "Tl2S", "space_group": "R3", "property": "cell", "units": {"volume": "Å³ per atom", "a": "Å", "c": "Å"}, "notes": ["The measured volume is a single paper's, mostly at room temperature, and other papers' can differ from it by 1 or 2%.", "A calculated cell leaves out zero-point and thermal expansion, unless its method names them.", "The starting structure is a measured one from the Crystallography Open Database, with 27 atoms in the primitive cell.", "A method without structure_from relaxed the crystal itself. Its time sums all of its runs on this crystal, with any search of magnetic orders. A method with structure_from starts from that ground state, whose runs its time leaves out, and so does one with relaxed_again_from, which then relaxes the crystal by its own method. Runs on elements and free atoms, which many crystals share, are mostly left out too. Machines differ, so like runs' times can differ severalfold. K-points are counted before symmetry."], "caution": "Some of these results are doubtful; see the notes after them.", "measured": [{"quantity": "volume", "value": 28.71, "conditions": "at an unlisted temperature", "source": "Giester et al., Journal of Solid State Chemistry, 2002; COD 9012277"}, {"quantity": "a", "value": 12.15, "conditions": "at an unlisted temperature", "source": "Giester et al., Journal of Solid State Chemistry, 2002; COD 9012277"}, {"quantity": "c", "value": 18.19, "conditions": "at an unlisted temperature", "source": "Giester et al., Journal of Solid State Chemistry, 2002; COD 9012277"}], "calculated": {"the local density approximation": [{"method": "LDA", "program": "our DFT code", "values": {"volume": 26.57, "a": 11.924, "c": 17.476}, "minus_measured": {"volume": -2.14, "a": -0.226, "c": -0.714}, "volume_above_measured_percent": -7.5, "vCPU_hours": 0.78, "longest_run": "Our DFT code, LDA relaxation (27 atoms, 32 k-points, 8 steps): 55 s on 16 vCPUs (AMD EPYC)"}], "GGAs": [{"method": "AM05", "program": "VASP 6.6.1", "values": {"volume": 29.99, "a": 12.285, "c": 18.589}, "minus_measured": {"volume": 1.28, "a": 0.135, "c": 0.399}, "volume_above_measured_percent": 4.5}, {"method": "BLYP", "program": "our DFT code", "caution": "Some of these results are doubtful; see the notes after them.", "values": {"volume": 71.43}, "minus_measured": {"volume": 42.72}, "volume_above_measured_percent": 148.8, "vCPU_hours": 2.1, "longest_run": "Our DFT code, BLYP relaxation (27 atoms, 3×3×3 k-mesh, 27 steps): 4.1 min on 16 vCPUs (AMD EPYC)"}, {"method": "PBE", "program": "VASP 6.6.1", "values": {"volume": 32.97, "a": 12.632, "c": 19.324}, "minus_measured": {"volume": 4.26, "a": 0.482, "c": 1.134}, "volume_above_measured_percent": 14.8, "notes_on_the_results": {"notes": ["Its relaxed structure has space group R-3, to within 0.1 Å."]}}, {"method": "PBE", "program": "our DFT code", "values": {"volume": 32.88}, "minus_measured": {"volume": 4.17}, "volume_above_measured_percent": 14.5, "vCPU_hours": 0.87, "longest_run": "Our DFT code, PBE relaxation (27 atoms, 50 k-points, 5 steps): 39 s on 16 vCPUs (AMD EPYC)", "notes_on_the_results": {"notes": ["Its relaxed structure has space group P-3."]}}, {"method": "PBEsol", "program": "our DFT code", "values": {"volume": 28.28, "a": 12.141, "c": 17.947}, "minus_measured": {"volume": -0.43, "a": -0.009, "c": -0.243}, "volume_above_measured_percent": -1.5, "vCPU_hours": 1.3, "longest_run": "Our DFT code, PBEsol relaxation (27 atoms, 3×3×3 k-mesh, 9 steps): 70 s on 16 vCPUs (AMD EPYC)"}, {"method": "PBEsol", "program": "VASP 6.6.1", "values": {"volume": 28.27, "a": 12.138, "c": 17.95}, "minus_measured": {"volume": -0.44, "a": -0.012, "c": -0.24}, "volume_above_measured_percent": -1.5}, {"method": "revPBE", "program": "our DFT code", "caution": "Some of these results are doubtful; see the notes after them.", "values": {"volume": 52.95}, "minus_measured": {"volume": 24.24}, "volume_above_measured_percent": 84.4, "vCPU_hours": 0.95, "longest_run": "Our DFT code, revPBE relaxation (27 atoms, 3×3×3 k-mesh, 11 steps): 84 s on 16 vCPUs (AMD EPYC)"}, {"method": "RPBE", "program": "our DFT code", "caution": "Some of these results are doubtful; see the notes after them.", "values": {"volume": 47.95}, "minus_measured": {"volume": 19.24}, "volume_above_measured_percent": 67.0, "vCPU_hours": 0.91, "longest_run": "Our DFT code, RPBE relaxation (27 atoms, 3×3×3 k-mesh, 18 steps): 66 s on 16 vCPUs (AMD EPYC)"}], "GGAs with dispersion forces": [{"method": "BEEF-vdW", "program": "VASP 6.6.1", "values": {"volume": 36.23}, "minus_measured": {"volume": 7.52}, "volume_above_measured_percent": 26.2}, {"method": "optB86b-vdW", "program": "VASP 6.6.1", "values": {"volume": 29.49, "a": 12.338, "c": 18.122}, "minus_measured": {"volume": 0.78, "a": 0.188, "c": -0.068}, "volume_above_measured_percent": 2.7}, {"method": "optB88-vdW", "program": "VASP 6.6.1", "values": {"volume": 30.63, "a": 12.505, "c": 18.317}, "minus_measured": {"volume": 1.92, "a": 0.355, "c": 0.127}, "volume_above_measured_percent": 6.7}, {"method": "PBE+D3", "program": "our DFT code", "values": {"volume": 29.35, "a": 12.322, "c": 18.08}, "minus_measured": {"volume": 0.64, "a": 0.172, "c": -0.11}, "volume_above_measured_percent": 2.2, "vCPU_hours": 0.95, "longest_run": "Our DFT code, PBE+D3 relaxation (27 atoms, 3×3×3 k-mesh, 8 steps): 57 s on 16 vCPUs (Intel Xeon)"}, {"method": "rev-vdW-DF2", "program": "VASP 6.6.1", "values": {"volume": 29.96, "a": 12.386, "c": 18.264}, "minus_measured": {"volume": 1.25, "a": 0.236, "c": 0.074}, "volume_above_measured_percent": 4.3}, {"method": "revPBE+D3", "program": "our DFT code", "values": {"volume": 29.13, "a": 12.303, "c": 18.003}, "minus_measured": {"volume": 0.42, "a": 0.153, "c": -0.187}, "volume_above_measured_percent": 1.5, "vCPU_hours": 1.2, "longest_run": "Our DFT code, revPBE+D3 single point with band energies (27 atoms, 3×3×3 k-mesh, bands at 60 k-points): 64 s on 16 vCPUs (AMD EPYC)"}, {"method": "rVV10", "program": "VASP 6.6.1", "values": {"volume": 30.67, "a": 12.576, "c": 18.136}, "minus_measured": {"volume": 1.96, "a": 0.426, "c": -0.054}, "volume_above_measured_percent": 6.8}, {"method": "vdW-DF-cx", "program": "VASP 6.6.1", "values": {"volume": 28.49, "a": 12.199, "c": 17.907}, "minus_measured": {"volume": -0.22, "a": 0.049, "c": -0.283}, "volume_above_measured_percent": -0.8}, {"method": "vdW-DF2", "program": "VASP 6.6.1", "caution": "Some of these results are doubtful; see the notes after them.", "values": {"volume": 36.07, "a": 13.249, "c": 19.221}, "minus_measured": {"volume": 7.36, "a": 1.099, "c": 1.031}, "volume_above_measured_percent": 25.6, "notes_on_the_results": {"notes": ["Its relaxation moved far from the starting structure, so its bonding may differ from the real crystal's."]}}, {"method": "vdW-DF3-opt2", "program": "VASP 6.6.1", "values": {"volume": 29.54, "a": 12.338, "c": 18.152}, "minus_measured": {"volume": 0.83, "a": 0.188, "c": -0.038}, "volume_above_measured_percent": 2.9}], "meta-GGAs": [{"method": "LAK", "program": "VASP 6.6.1", "caution": "Some of these results are doubtful; see the notes after them.", "values": {"volume": 35.08, "a": 12.8, "c": 20.026}, "minus_measured": {"volume": 6.37, "a": 0.65, "c": 1.836}, "volume_above_measured_percent": 22.2, "notes_on_the_results": {"notes": ["Its relaxation moved far from the starting structure, so its bonding may differ from the real crystal's."]}}, {"method": "MS2", "program": "VASP 6.6.1", "values": {"volume": 28.76, "a": 12.22, "c": 18.012}, "minus_measured": {"volume": 0.05, "a": 0.07, "c": -0.178}, "volume_above_measured_percent": 0.2}, {"method": "OFR2", "program": "VASP 6.6.1", "values": {"volume": 28.91, "a": 12.207, "c": 18.145}, "minus_measured": {"volume": 0.2, "a": 0.057, "c": -0.045}, "volume_above_measured_percent": 0.7}, {"method": "revTPSS", "program": "VASP 6.6.1", "values": {"volume": 28.98, "a": 12.228, "c": 18.127}, "minus_measured": {"volume": 0.27, "a": 0.078, "c": -0.063}, "volume_above_measured_percent": 0.9}, {"method": "r²SCAN", "program": "our DFT code", "values": {"volume": 30.59, "a": 12.345, "c": 18.774}, "minus_measured": {"volume": 1.88, "a": 0.195, "c": 0.584}, "volume_above_measured_percent": 6.5, "vCPU_hours": 1.1, "longest_run": "Our DFT code, r²SCAN single point with band energies (27 atoms, 3×3×3 k-mesh, bands at 40 k-points): 43 s on 16 vCPUs (Intel Xeon)"}, {"method": "r²SCAN", "program": "VASP 6.6.1", "values": {"volume": 30.61, "a": 12.348, "c": 18.781}, "minus_measured": {"volume": 1.9, "a": 0.198, "c": 0.591}, "volume_above_measured_percent": 6.6}, {"method": "r²SCAN", "program": "ABINIT 10.8.3", "values": {"volume": 30.71, "a": 12.358, "c": 18.806}, "minus_measured": {"volume": 2.0, "a": 0.208, "c": 0.616}, "volume_above_measured_percent": 7.0}, {"method": "r²SCAN+D3", "program": "our DFT code", "values": {"volume": 29.27, "a": 12.226, "c": 18.316}, "minus_measured": {"volume": 0.56, "a": 0.076, "c": 0.126}, "volume_above_measured_percent": 2.0, "vCPU_hours": 0.78, "longest_run": "Our DFT code, r²SCAN+D3 relaxation (27 atoms, 3×3×3 k-mesh, 5 steps): 29 s on 16 vCPUs (Intel Xeon)"}, {"method": "r²SCAN+D4", "program": "our DFT code", "values": {"volume": 29.61, "a": 12.263, "c": 18.413}, "minus_measured": {"volume": 0.9, "a": 0.113, "c": 0.223}, "volume_above_measured_percent": 3.1, "vCPU_hours": 0.93, "longest_run": "Our DFT code, r²SCAN+D4 single point with band energies (27 atoms, 3×3×3 k-mesh, bands at 38 k-points): 45 s on 16 vCPUs (Intel Xeon)"}, {"method": "r²SCAN+rVV10", "program": "our DFT code", "values": {"volume": 28.85, "a": 12.185, "c": 18.175}, "minus_measured": {"volume": 0.14, "a": 0.035, "c": -0.015}, "volume_above_measured_percent": 0.5, "vCPU_hours": 0.89, "longest_run": "Our DFT code, r²SCAN+rVV10 single point with band energies (27 atoms, 3×3×3 k-mesh, bands at 57 k-points): 38 s on 16 vCPUs (AMD EPYC)"}, {"method": "r²SCAN-L", "program": "VASP 6.6.1", "values": {"volume": 31.57, "a": 12.428, "c": 19.12}, "minus_measured": {"volume": 2.86, "a": 0.278, "c": 0.93}, "volume_above_measured_percent": 10.0}, {"method": "SCAN", "program": "VASP 6.6.1", "values": {"volume": 30.09, "a": 12.344, "c": 18.467}, "minus_measured": {"volume": 1.38, "a": 0.194, "c": 0.277}, "volume_above_measured_percent": 4.8}], "hybrid functionals": [{"method": "B3LYP", "program": "our DFT code", "caution": "Some of these results are doubtful; see the notes after them.", "values": {"volume": 40.4}, "minus_measured": {"volume": 11.69}, "volume_above_measured_percent": 40.7, "vCPU_hours": 2.2, "longest_run": "Our DFT code, B3LYP relaxation (27 atoms, 9 k-points, 14 steps): 3.6 min on 16 vCPUs (AMD EPYC)"}, {"method": "HSE06", "program": "our DFT code", "values": {"volume": 32.19}, "minus_measured": {"volume": 3.48}, "volume_above_measured_percent": 12.1, "vCPU_hours": 1.7, "longest_run": "Our DFT code, HSE06 relaxation (27 atoms, 9 k-points, 15 steps): 3.2 min on 16 vCPUs (AMD EPYC)", "notes_on_the_results": {"notes": ["Its relaxed structure has space group P31m, to within 0.1 Å."]}}, {"method": "HSE06", "program": "VASP 6.6.1", "caution": "Some of these results are doubtful; see the notes after them.", "values": {"volume": 34.17, "a": 12.44, "c": 20.648}, "minus_measured": {"volume": 5.46, "a": 0.29, "c": 2.458}, "volume_above_measured_percent": 19.0, "notes_on_the_results": {"notes": ["Its relaxation moved far from the starting structure, so its bonding may differ from the real crystal's."]}}, {"method": "HSE06+D3", "program": "our DFT code", "values": {"volume": 27.66, "a": 12.014, "c": 17.924}, "minus_measured": {"volume": -1.05, "a": -0.136, "c": -0.266}, "volume_above_measured_percent": -3.7, "vCPU_hours": 2.6, "longest_run": "Our DFT code, HSE06+D3 relaxation (27 atoms, 9 k-points, 6 steps): 3.3 min on 16 vCPUs (AMD EPYC)"}, {"method": "HSEsol", "program": "our DFT code", "values": {"volume": 28.66, "a": 12.086, "c": 18.349}, "minus_measured": {"volume": -0.05, "a": -0.064, "c": 0.159}, "volume_above_measured_percent": -0.2, "vCPU_hours": 11, "longest_run": "Our DFT code, HSEsol relaxation (27 atoms, 9 k-points, 7 steps): 18 min on 16 vCPUs (AMD EPYC)"}, {"method": "PBE0", "program": "our DFT code", "values": {"volume": 32.06}, "minus_measured": {"volume": 3.35}, "volume_above_measured_percent": 11.7, "vCPU_hours": 2.1, "longest_run": "Our DFT code, PBE0 relaxation (27 atoms, 9 k-points, 17 steps): 3.8 min on 16 vCPUs (AMD EPYC)", "notes_on_the_results": {"notes": ["Its relaxed structure has space group P3."]}}, {"method": "r²SCAN0", "program": "our DFT code", "values": {"volume": 31.0, "a": 12.258, "c": 19.295}, "minus_measured": {"volume": 2.29, "a": 0.108, "c": 1.105}, "volume_above_measured_percent": 8.0, "vCPU_hours": 4.6, "longest_run": "Our DFT code, r²SCAN0 single point with band energies (27 atoms, 3×3×3 k-mesh, bands at 2 k-points): 5.4 min on 32 vCPUs (Intel Xeon)"}, {"method": "r²SCANh", "program": "our DFT code", "values": {"volume": 30.74, "a": 12.301, "c": 18.998}, "minus_measured": {"volume": 2.03, "a": 0.151, "c": 0.808}, "volume_above_measured_percent": 7.1, "vCPU_hours": 2.2, "longest_run": "Our DFT code, r²SCANh relaxation (27 atoms, 9 k-points, 7 steps): 1.7 min on 16 vCPUs (AMD EPYC)"}]}, "notes_on_the_results": {"notes_on_several_methods": [{"methods": ["BLYP", "revPBE", "RPBE", "BEEF-vdW", "B3LYP"], "note": "Its relaxed structure has space group P-3m1."}, {"methods": ["BLYP", "revPBE", "RPBE", "B3LYP"], "note": "Its layers, chains or molecules are all but unbound in this functional, so its volume probably depends on where the relaxation stopped."}]}}